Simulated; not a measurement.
{"formula": "TmPt2", "space_group": "Fd-3m", "property": "cell", "units": {"volume": "Å³ per atom", "a": "Å"}, "notes": ["The measured volume is a single paper's, mostly at room temperature, and other papers' can differ from it by 1 or 2%.", "A calculated cell leaves out zero-point and thermal expansion, unless its method names them.", "The starting structure is a measured one from the Crystallography Open Database, with 6 atoms in the primitive cell.", "Our PAW files hold the 4f electrons of Tm in the core, as those of a trivalent ion, so its 4f moments and levels are left out unless a method treats that shell by name.", "Each ground state has the lowest of a few collinear magnetic orders, which needn't be the real crystal's.", "A method without structure_from relaxed the crystal itself. Its time sums all of its runs on this crystal, with any search of magnetic orders. A method with structure_from starts from that ground state, whose runs its time leaves out, and so does one with relaxed_again_from, which then relaxes the crystal by its own method. Runs on elements and free atoms, which many crystals share, are mostly left out too. Machines differ, so like runs' times can differ severalfold. K-points are counted before symmetry."], "measured": [{"quantity": "volume", "value": 17.98, "conditions": "at an unlisted temperature", "source": "Moriarty et al., Acta Crystallographica 21, 840, 1966; COD 2310232"}, {"quantity": "a", "value": 7.556, "conditions": "at an unlisted temperature", "source": "Moriarty et al., Acta Crystallographica 21, 840, 1966; COD 2310232"}], "calculated": {"learned potentials": [{"method": "MACE-MPA-0 (a learned potential that was trained on PBE), at its own relaxed structure and not DFT's", "program": "UPET 0.3.1; MACE 0.3.16; ASE 3.30", "calculation": "a look by learned potentials", "values": {"volume": 18.56}, "minus_measured": {"volume": 0.58}, "vCPU_hours": 0.12, "longest_run": "The learned potentials MACE-MPA-0, PET-MAD, PET-OMat and PET-OMATPES, relaxation in each (1 atom): 28 s on 4 vCPUs (AMD EPYC)", "time_is_shared_with": ["PET-OMat"]}, {"method": "PET-OMat (a learned potential that was trained on PBE), at its own relaxed structure and not DFT's", "program": "UPET 0.3.1; MACE 0.3.16; ASE 3.30", "calculation": "a look by learned potentials", "values": {"volume": 18.57}, "minus_measured": {"volume": 0.59}, "vCPU_hours": 0.12, "longest_run": "The learned potentials MACE-MPA-0, PET-MAD, PET-OMat and PET-OMATPES, relaxation in each (1 atom): 28 s on 4 vCPUs (AMD EPYC)", "time_is_shared_with": ["MACE-MPA-0"]}], "the local density approximation": [{"method": "LDA", "program": "our DFT code", "values": {"volume": 17.45, "a": 7.482}, "minus_measured": {"volume": -0.53, "a": -0.074}, "volume_above_measured_percent": -2.9, "magnetic_order": "none", "vCPU_hours": 0.054, "longest_run": "Our DFT code, LDA relaxation (6 atoms, 7×7×7 k-mesh, 4 steps): 11 s on 4 vCPUs (Intel Xeon)"}], "GGAs": [{"method": "AM05", "program": "VASP 6.6.1", "values": {"volume": 17.79, "a": 7.53}, "minus_measured": {"volume": -0.19, "a": -0.026}, "volume_above_measured_percent": -1.0, "magnetic_order": "none"}, {"method": "BLYP", "program": "our DFT code", "values": {"volume": 19.55, "a": 7.771}, "minus_measured": {"volume": 1.57, "a": 0.215}, "volume_above_measured_percent": 8.8, "magnetic_order": "none", "vCPU_hours": 0.074, "longest_run": "Our DFT code, BLYP relaxation (6 atoms, 7×7×7 k-mesh, 7 steps): 24 s on 4 vCPUs (Intel Xeon)"}, {"method": "PBE", "program": "VASP 6.6.1", "values": {"volume": 18.62, "a": 7.645}, "minus_measured": {"volume": 0.64, "a": 0.089}, "volume_above_measured_percent": 3.6, "magnetic_order": "none"}, {"method": "PBE", "program": "our DFT code", "values": {"volume": 18.61, "a": 7.643}, "minus_measured": {"volume": 0.63, "a": 0.087}, "volume_above_measured_percent": 3.5, "magnetic_order": "none", "vCPU_hours": 0.072, "longest_run": "Our DFT code, PBE relaxation (6 atoms, 7×7×7 k-mesh, 7 steps): 21 s on 4 vCPUs (Intel Xeon)"}, {"method": "PBEsol", "program": "our DFT code", "values": {"volume": 17.87, "a": 7.542}, "minus_measured": {"volume": -0.11, "a": -0.014}, "volume_above_measured_percent": -0.6, "magnetic_order": "none", "vCPU_hours": 0.07, "longest_run": "Our DFT code, PBEsol relaxation (6 atoms, 7×7×7 k-mesh, 7 steps): 25 s on 4 vCPUs (Intel Xeon)"}, {"method": "PBEsol", "program": "VASP 6.6.1", "values": {"volume": 17.87, "a": 7.542}, "minus_measured": {"volume": -0.11, "a": -0.014}, "volume_above_measured_percent": -0.6, "magnetic_order": "none"}, {"method": "revPBE", "program": "our DFT code", "values": {"volume": 18.89, "a": 7.682}, "minus_measured": {"volume": 0.91, "a": 0.126}, "volume_above_measured_percent": 5.1, "magnetic_order": "none", "vCPU_hours": 0.3, "longest_run": "Our DFT code, revPBE single point (12 atoms, 216 k-points, spin-polarised, light settings): 67 s on 4 vCPUs (Intel Xeon)"}, {"method": "RPBE", "program": "our DFT code", "values": {"volume": 19.0, "a": 7.697}, "minus_measured": {"volume": 1.02, "a": 0.141}, "volume_above_measured_percent": 5.7, "magnetic_order": "none", "vCPU_hours": 0.3, "longest_run": "Our DFT code, RPBE single point (12 atoms, 216 k-points, spin-polarised, light settings): 71 s on 4 vCPUs (Intel Xeon)"}], "GGAs with dispersion forces": [{"method": "BEEF-vdW", "program": "VASP 6.6.1", "values": {"volume": 18.88, "a": 7.68}, "minus_measured": {"volume": 0.9, "a": 0.124}, "volume_above_measured_percent": 5.0, "magnetic_order": "none"}, {"method": "optB86b-vdW", "program": "VASP 6.6.1", "values": {"volume": 18.23, "a": 7.592}, "minus_measured": {"volume": 0.25, "a": 0.036}, "volume_above_measured_percent": 1.4, "magnetic_order": "none"}, {"method": "optB88-vdW", "program": "VASP 6.6.1", "values": {"volume": 18.58, "a": 7.64}, "minus_measured": {"volume": 0.6, "a": 0.084}, "volume_above_measured_percent": 3.4, "magnetic_order": "none"}, {"method": "PBE+D3", "program": "our DFT code", "values": {"volume": 18.03, "a": 7.563}, "minus_measured": {"volume": 0.05, "a": 0.007}, "volume_above_measured_percent": 0.3, "magnetic_order": "none", "vCPU_hours": 0.074, "longest_run": "Our DFT code, PBE+D3 relaxation (6 atoms, 7×7×7 k-mesh, 7 steps): 24 s on 4 vCPUs (Intel Xeon)"}, {"method": "rev-vdW-DF2", "program": "VASP 6.6.1", "values": {"volume": 18.27, "a": 7.597}, "minus_measured": {"volume": 0.29, "a": 0.041}, "volume_above_measured_percent": 1.6, "magnetic_order": "none"}, {"method": "revPBE+D3", "program": "our DFT code", "values": {"volume": 17.8, "a": 7.532}, "minus_measured": {"volume": -0.18, "a": -0.024}, "volume_above_measured_percent": -1.0, "magnetic_order": "none", "vCPU_hours": 0.071, "longest_run": "Our DFT code, revPBE+D3 relaxation (6 atoms, 7×7×7 k-mesh, 7 steps): 21 s on 4 vCPUs (Intel Xeon)"}, {"method": "rVV10", "program": "VASP 6.6.1", "values": {"volume": 19.17, "a": 7.719}, "minus_measured": {"volume": 1.19, "a": 0.163}, "volume_above_measured_percent": 6.6, "magnetic_order": "none"}, {"method": "vdW-DF-cx", "program": "VASP 6.6.1", "values": {"volume": 17.98, "a": 7.557}, "minus_measured": {"volume": 0.0, "a": 0.001}, "volume_above_measured_percent": 0.0, "magnetic_order": "none"}, {"method": "vdW-DF2", "program": "VASP 6.6.1", "values": {"volume": 20.28, "a": 7.866}, "minus_measured": {"volume": 2.3, "a": 0.31}, "volume_above_measured_percent": 12.8, "magnetic_order": "none"}, {"method": "vdW-DF3-opt2", "program": "VASP 6.6.1", "values": {"volume": 18.2, "a": 7.587}, "minus_measured": {"volume": 0.22, "a": 0.031}, "volume_above_measured_percent": 1.2, "magnetic_order": "none"}], "meta-GGAs": [{"method": "LAK", "program": "VASP 6.6.1", "values": {"volume": 18.8, "a": 7.67}, "minus_measured": {"volume": 0.82, "a": 0.114}, "volume_above_measured_percent": 4.6, "magnetic_order": "none"}, {"method": "MS2", "program": "VASP 6.6.1", "values": {"volume": 17.78, "a": 7.529}, "minus_measured": {"volume": -0.2, "a": -0.027}, "volume_above_measured_percent": -1.1, "magnetic_order": "none"}, {"method": "OFR2", "program": "VASP 6.6.1", "values": {"volume": 17.93, "a": 7.549}, "minus_measured": {"volume": -0.05, "a": -0.007}, "volume_above_measured_percent": -0.3, "magnetic_order": "none"}, {"method": "revTPSS", "program": "VASP 6.6.1", "values": {"volume": 17.93, "a": 7.549}, "minus_measured": {"volume": -0.05, "a": -0.007}, "volume_above_measured_percent": -0.3, "magnetic_order": "none"}, {"method": "r²SCAN", "program": "our DFT code", "values": {"volume": 18.18, "a": 7.585}, "minus_measured": {"volume": 0.2, "a": 0.029}, "volume_above_measured_percent": 1.1, "magnetic_order": "none"}, {"method": "r²SCAN", "program": "VASP 6.6.1", "values": {"volume": 18.19, "a": 7.586}, "minus_measured": {"volume": 0.21, "a": 0.03}, "volume_above_measured_percent": 1.2, "magnetic_order": "none"}, {"method": "r²SCAN+D3", "program": "our DFT code", "values": {"volume": 17.93, "a": 7.55}, "minus_measured": {"volume": -0.05, "a": -0.006}, "volume_above_measured_percent": -0.2, "magnetic_order": "none", "vCPU_hours": 0.23, "longest_run": "Our DFT code, r²SCAN+D3 single point (12 atoms, 256 k-points, spin-polarised, light settings): 32 s on 4 vCPUs (Intel Xeon)"}, {"method": "r²SCAN+D4", "program": "our DFT code", "values": {"volume": 18.05, "a": 7.566}, "minus_measured": {"volume": 0.07, "a": 0.01}, "volume_above_measured_percent": 0.4, "magnetic_order": "none", "vCPU_hours": 0.26, "longest_run": "Our DFT code, r²SCAN+D4 single point (12 atoms, 256 k-points, spin-polarised, light settings): 36 s on 4 vCPUs (Intel Xeon)"}, {"method": "r²SCAN+rVV10", "program": "our DFT code", "values": {"volume": 17.96, "a": 7.555}, "minus_measured": {"volume": -0.02, "a": -0.001}, "volume_above_measured_percent": -0.1, "magnetic_order": "none"}, {"method": "SCAN", "program": "VASP 6.6.1", "values": {"volume": 17.67, "a": 7.513}, "minus_measured": {"volume": -0.31, "a": -0.043}, "volume_above_measured_percent": -1.7, "magnetic_order": "none"}], "hybrid functionals": [{"method": "B3LYP", "program": "our DFT code", "values": {"volume": 19.01, "a": 7.698}, "minus_measured": {"volume": 1.03, "a": 0.142}, "volume_above_measured_percent": 5.7, "magnetic_order": "ferromagnetic, too faint to trust", "vCPU_hours": 3.2, "longest_run": "Our DFT code, B3LYP relaxation (6 atoms, 5×5×5 k-mesh, spin-polarised, 5 steps): 6.3 min on 16 vCPUs (Intel Xeon)"}, {"method": "HSE06", "program": "our DFT code", "values": {"volume": 18.17, "a": 7.583}, "minus_measured": {"volume": 0.19, "a": 0.027}, "volume_above_measured_percent": 1.1, "magnetic_order": "ferromagnetic, too faint to trust", "vCPU_hours": 2.4, "longest_run": "Our DFT code, HSE06 relaxation (6 atoms, 5×5×5 k-mesh, spin-polarised, 4 steps): 2.6 min on 16 vCPUs (Intel Xeon)"}, {"method": "HSE06+D3", "program": "our DFT code", "values": {"volume": 17.38, "a": 7.472}, "minus_measured": {"volume": -0.6, "a": -0.084}, "volume_above_measured_percent": -3.3, "magnetic_order": "none", "vCPU_hours": 3.4, "longest_run": "Our DFT code, HSE06+D3 relaxation (6 atoms, 5×5×5 k-mesh, spin-polarised, 5 steps): 3.8 min on 16 vCPUs (Intel Xeon)"}, {"method": "HSEsol", "program": "our DFT code", "values": {"volume": 17.7, "a": 7.517}, "minus_measured": {"volume": -0.28, "a": -0.039}, "volume_above_measured_percent": -1.5, "magnetic_order": "none", "vCPU_hours": 3.4, "longest_run": "Our DFT code, HSEsol relaxation (6 atoms, 5×5×5 k-mesh, spin-polarised, 5 steps): 4.5 min on 16 vCPUs (Intel Xeon)"}, {"method": "PBE0", "program": "our DFT code", "values": {"volume": 18.21, "a": 7.589}, "minus_measured": {"volume": 0.23, "a": 0.033}, "volume_above_measured_percent": 1.3, "magnetic_order": "ferromagnetic, too faint to trust", "vCPU_hours": 2.5, "longest_run": "Our DFT code, PBE0 relaxation (6 atoms, 5×5×5 k-mesh, spin-polarised, 4 steps): 3.1 min on 16 vCPUs (Intel Xeon)"}, {"method": "r²SCAN0", "program": "our DFT code", "values": {"volume": 17.95, "a": 7.552}, "minus_measured": {"volume": -0.03, "a": -0.004}, "volume_above_measured_percent": -0.1, "magnetic_order": "ferromagnetic, too faint to trust", "vCPU_hours": 2.6, "longest_run": "Our DFT code, r²SCAN0 relaxation (6 atoms, 5×5×5 k-mesh, spin-polarised, 5 steps): 4.0 min on 16 vCPUs (Intel Xeon)"}, {"method": "r²SCANh", "program": "our DFT code", "values": {"volume": 18.03, "a": 7.564}, "minus_measured": {"volume": 0.05, "a": 0.008}, "volume_above_measured_percent": 0.3, "magnetic_order": "none", "vCPU_hours": 1.0, "longest_run": "Our DFT code, r²SCANh relaxation (6 atoms, 5×5×5 k-mesh, 4 steps): 70 s on 16 vCPUs (Intel Xeon)"}]}, "without_a_value": [{"methods": ["HSE06 in VASP"], "why": "Our set-up doesn't run it."}, {"methods": ["r²SCAN in ABINIT"], "why": "Our set-up doesn't run it."}, {"methods": ["r²SCAN-L in VASP"], "why": "Our set-up doesn't run it."}]}